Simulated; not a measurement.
{"formula": "RbClO3", "space_group": "R3m", "property": "formation and cohesive energy", "units": {"formation energy": "eV per atom", "cohesive energy": "eV per atom"}, "notes": ["A measured enthalpy of formation is usually for about 298 K, and from the elements in their standard states. It includes zero-point motion and the heat that the compound and its elements take up from 0 K, which a calculated formation energy leaves out.", "The measured volume is a single paper's, mostly at room temperature, and other papers' can differ from it by 1 or 2%.", "The starting structure is a measured one from the Crystallography Open Database, with 5 atoms in the primitive cell.", "A method without structure_from relaxed the crystal itself. Its time sums all of its runs on this crystal, with any search of magnetic orders. A method with structure_from starts from that ground state, whose runs its time leaves out, and so does one with relaxed_again_from, which then relaxes the crystal by its own method. Runs on elements and free atoms, which many crystals share, are mostly left out too. Machines differ, so like runs' times can differ severalfold. K-points are counted before symmetry."], "measured": [{"quantity": "enthalpy of formation", "value": -0.835, "conditions": "at 298 K, from a table of recommended values, taken here to be of the form with space group R3m", "source": "assessed by Wagman et al., NBS Technical Note 270-8, 1981"}, {"quantity": "cohesive energy", "value": 2.8, "conditions": "as an enthalpy, which we made from the first enthalpy of formation above and the elements' measured enthalpies of atomisation at 298 K", "source": "for the elements, Cox et al., CODATA Key Values for Thermodynamics, 1989", "remark": "Vibrations, and the free atoms' spin–orbit coupling, usually put such a value below the cohesive energy that is calculated without them, most of all with light or with heavy elements."}], "calculated": {"the local density approximation": [{"method": "LDA", "program": "our DFT code", "notes": ["Its PAW files were made for PBE, and in tests two programs' LDA formation energies typically differed by 0.01 eV per atom, and by 0.02 in oxides."], "values": {"formation energy": -1.075}, "minus_measured": {"formation energy": -0.24}, "volume_above_measured_percent": -11.5, "vCPU_hours": 0.031, "longest_run": "Our DFT code, LDA single point with band energies (5 atoms, 112 k-points, bands at 101 k-points): 8 s on 4 vCPUs (Intel Xeon)"}], "GGAs": [{"method": "BLYP", "program": "our DFT code", "caution": "Some of these results are doubtful; see the notes after them.", "values": {"formation energy": -0.634}, "minus_measured": {"formation energy": 0.201}, "volume_above_measured_percent": 22.5, "vCPU_hours": 0.042, "longest_run": "Our DFT code, BLYP relaxation (5 atoms, 108 k-points, 11 steps): 9 s on 4 vCPUs (Intel Xeon)", "notes_on_the_results": {"notes": ["Its relaxation moved far from the starting structure, so its bonding may differ from the real crystal's."]}}, {"method": "PBE", "program": "our DFT code", "values": {"formation energy": -0.726}, "minus_measured": {"formation energy": 0.109}, "volume_above_measured_percent": 14.8, "vCPU_hours": 0.038, "longest_run": "Our DFT code, PBE relaxation (5 atoms, 108 k-points, 9 steps): 7 s on 4 vCPUs (Intel Xeon)"}, {"method": "PBEsol", "program": "our DFT code", "values": {"formation energy": -0.832}, "minus_measured": {"formation energy": 0.003}, "volume_above_measured_percent": 0.3, "vCPU_hours": 0.036, "longest_run": "Our DFT code, PBEsol single point with band energies (5 atoms, 108 k-points, bands at 102 k-points): 8 s on 4 vCPUs (Intel Xeon)"}, {"method": "revPBE", "program": "our DFT code", "caution": "Some of these results are doubtful; see the notes after them.", "values": {"formation energy": -0.603}, "minus_measured": {"formation energy": 0.232}, "volume_above_measured_percent": 32.8, "vCPU_hours": 0.043, "longest_run": "Our DFT code, revPBE relaxation (5 atoms, 108 k-points, 11 steps): 9 s on 4 vCPUs (Intel Xeon)", "notes_on_the_results": {"notes": ["Its relaxation moved far from the starting structure, so its bonding may differ from the real crystal's."]}}, {"method": "RPBE", "program": "our DFT code", "caution": "Some of these results are doubtful; see the notes after them.", "values": {"formation energy": -0.606}, "minus_measured": {"formation energy": 0.229}, "volume_above_measured_percent": 34.1, "vCPU_hours": 0.043, "longest_run": "Our DFT code, RPBE relaxation (5 atoms, 108 k-points, 11 steps): 9 s on 4 vCPUs (Intel Xeon)", "notes_on_the_results": {"notes": ["Its relaxation moved far from the starting structure, so its bonding may differ from the real crystal's."]}}], "GGAs with dispersion forces": [{"method": "BEEF-vdW", "program": "VASP 6.6.1", "values": {"formation energy": -0.744}, "minus_measured": {"formation energy": 0.091}, "volume_above_measured_percent": 12.5}, {"method": "optB86b-vdW", "program": "VASP 6.6.1", "values": {"formation energy": -0.873}, "minus_measured": {"formation energy": -0.038}, "volume_above_measured_percent": -2.6}, {"method": "optB88-vdW", "program": "VASP 6.6.1", "values": {"formation energy": -0.877}, "minus_measured": {"formation energy": -0.042}, "volume_above_measured_percent": -3.0}, {"method": "PBE+D3", "program": "our DFT code", "values": {"formation energy": -0.823}, "minus_measured": {"formation energy": 0.012}, "volume_above_measured_percent": 2.8, "vCPU_hours": 0.036, "longest_run": "Our DFT code, PBE+D3 single point with band energies (5 atoms, 108 k-points, bands at 102 k-points): 9 s on 4 vCPUs (Intel Xeon)"}, {"method": "rev-vdW-DF2", "program": "VASP 6.6.1", "values": {"formation energy": -0.838}, "minus_measured": {"formation energy": -0.003}, "volume_above_measured_percent": -1.8}, {"method": "revPBE+D3", "program": "our DFT code", "values": {"formation energy": -0.771}, "minus_measured": {"formation energy": 0.064}, "volume_above_measured_percent": 7.4, "vCPU_hours": 0.038, "longest_run": "Our DFT code, revPBE+D3 single point with band energies (5 atoms, 108 k-points, bands at 102 k-points): 8 s on 4 vCPUs (Intel Xeon)"}, {"method": "rVV10", "program": "VASP 6.6.1", "values": {"formation energy": -0.836}, "minus_measured": {"formation energy": -0.001}, "volume_above_measured_percent": -2.6}, {"method": "vdW-DF-cx", "program": "VASP 6.6.1", "values": {"formation energy": -0.84}, "minus_measured": {"formation energy": -0.005}, "volume_above_measured_percent": -0.6}, {"method": "vdW-DF2", "program": "VASP 6.6.1", "values": {"formation energy": -0.774}, "minus_measured": {"formation energy": 0.061}, "volume_above_measured_percent": 4.0}, {"method": "vdW-DF3-opt2", "program": "VASP 6.6.1", "values": {"formation energy": -0.876}, "minus_measured": {"formation energy": -0.041}, "volume_above_measured_percent": -4.0}], "meta-GGAs": [{"method": "LAK", "program": "VASP 6.6.1", "values": {"formation energy": -0.839}, "minus_measured": {"formation energy": -0.004}, "volume_above_measured_percent": -4.6}, {"method": "MS2", "program": "VASP 6.6.1", "values": {"formation energy": -0.699}, "minus_measured": {"formation energy": 0.136}, "volume_above_measured_percent": 0.4}, {"method": "revTPSS", "program": "VASP 6.6.1", "notes": ["In our tests this functional took one or more elements, which it isn't run on, to energies that seem too low by over 0.1 eV per atom. A compound could do the same."], "values": {"formation energy": -0.67}, "minus_measured": {"formation energy": 0.165}, "volume_above_measured_percent": 11.0}, {"method": "r²SCAN", "program": "our DFT code", "values": {"formation energy": -0.81, "cohesive energy": 2.92}, "minus_measured": {"formation energy": 0.025, "cohesive energy": 0.12}, "volume_above_measured_percent": -1.2, "vCPU_hours": 0.037, "longest_run": "Our DFT code, r²SCAN single point with band energies (5 atoms, 108 k-points, bands at 101 k-points): 9 s on 4 vCPUs (Intel Xeon)"}, {"method": "r²SCAN+D3", "program": "our DFT code", "values": {"formation energy": -0.863}, "minus_measured": {"formation energy": -0.028}, "volume_above_measured_percent": -3.9, "vCPU_hours": 0.036, "longest_run": "Our DFT code, r²SCAN+D3 single point with band energies (5 atoms, 108 k-points, bands at 101 k-points): 8 s on 4 vCPUs (Intel Xeon)"}, {"method": "r²SCAN+D4", "program": "our DFT code", "values": {"formation energy": -0.851}, "minus_measured": {"formation energy": -0.016}, "volume_above_measured_percent": -3.2, "vCPU_hours": 0.039, "longest_run": "Our DFT code, r²SCAN+D4 single point with band energies (5 atoms, 108 k-points, bands at 101 k-points): 9 s on 4 vCPUs (Intel Xeon)"}, {"method": "r²SCAN+rVV10", "program": "our DFT code", "values": {"formation energy": -0.883, "cohesive energy": 3.02}, "minus_measured": {"formation energy": -0.048, "cohesive energy": 0.22}, "volume_above_measured_percent": -5.6, "vCPU_hours": 0.041, "longest_run": "Our DFT code, r²SCAN+rVV10 relaxation (5 atoms, 108 k-points, 9 steps): 9 s on 4 vCPUs (Intel Xeon)"}], "hybrid functionals": [{"method": "B3LYP", "program": "our DFT code", "values": {"formation energy": -0.652}, "minus_measured": {"formation energy": 0.183}, "volume_above_measured_percent": 14.2, "vCPU_hours": 0.19, "longest_run": "Our DFT code, B3LYP relaxation (5 atoms, 32 k-points, 10 steps): 18 s on 16 vCPUs (AMD EPYC)"}, {"method": "HSE06", "program": "our DFT code", "values": {"formation energy": -0.686}, "minus_measured": {"formation energy": 0.149}, "volume_above_measured_percent": 8.7, "vCPU_hours": 0.16, "longest_run": "Our DFT code, HSE06 relaxation (5 atoms, 32 k-points, 10 steps): 17 s on 16 vCPUs (AMD EPYC)"}, {"method": "HSE06+D3", "program": "our DFT code", "values": {"formation energy": -0.803}, "minus_measured": {"formation energy": 0.032}, "volume_above_measured_percent": -2.8, "vCPU_hours": 0.12, "longest_run": "Our DFT code, HSE06+D3 relaxation (5 atoms, 50 k-points, 7 steps): 11 s on 16 vCPUs (Intel Xeon)"}, {"method": "HSEsol", "program": "our DFT code", "values": {"formation energy": -0.772}, "minus_measured": {"formation energy": 0.063}, "volume_above_measured_percent": -2.2, "vCPU_hours": 0.14, "longest_run": "Our DFT code, HSEsol relaxation (5 atoms, 32 k-points, 5 steps): 14 s on 16 vCPUs (AMD EPYC)"}, {"method": "PBE0", "program": "our DFT code", "values": {"formation energy": -0.691}, "minus_measured": {"formation energy": 0.144}, "volume_above_measured_percent": 8.5, "vCPU_hours": 0.22, "longest_run": "Our DFT code, PBE0 relaxation (5 atoms, 32 k-points, 2 steps): 22 s on 16 vCPUs (Intel Xeon)"}, {"method": "r²SCAN0", "program": "our DFT code", "values": {"formation energy": -0.755}, "minus_measured": {"formation energy": 0.08}, "volume_above_measured_percent": -2.0, "vCPU_hours": 0.13, "longest_run": "Our DFT code, r²SCAN0 relaxation (5 atoms, 32 k-points, 6 steps): 14 s on 16 vCPUs (Intel Xeon)"}, {"method": "r²SCANh", "program": "our DFT code", "values": {"formation energy": -0.786}, "minus_measured": {"formation energy": 0.049}, "volume_above_measured_percent": -1.5, "vCPU_hours": 0.14, "longest_run": "Our DFT code, r²SCANh single point (5 atoms, 54 k-points): 14 s on 16 vCPUs (Intel Xeon)"}]}, "without_a_value": [{"methods": ["AM05 in VASP"], "why": "It ran, and gave no value of this that we count. Its report says: Elemental Cl couldn't be calculated in AM05, so there is no formation energy."}, {"methods": ["SCAN in VASP"], "why": "Our set-up doesn't run it."}, {"methods": ["r²SCAN-L in VASP"], "why": "Our set-up doesn't run it."}, {"methods": ["OFR2 in VASP"], "why": "Our set-up doesn't run it."}]}